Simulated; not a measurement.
{"formula": "GaN", "space_group": "P6_3mc", "property": "formation and cohesive energy", "units": {"formation energy": "eV per atom", "cohesive energy": "eV per atom"}, "notes": ["A measured enthalpy of formation is usually for about 298 K, and from the elements in their standard states. It includes zero-point motion and the heat that the compound and its elements take up from 0 K, which a calculated formation energy leaves out.", "Where a quantity has two measured values, the differences are from the first that is of the same thing as the calculation.", "The starting structure is a calculated one from the Materials Project, with 4 atoms in the primitive cell.", "A method without structure_from relaxed the crystal itself. Its time sums all of its runs on this crystal, with any search of magnetic orders. A method with structure_from starts from that ground state, whose runs its time leaves out, and so does one with relaxed_again_from, which then relaxes the crystal by its own method. Runs on elements and free atoms, which many crystals share, are mostly left out too. Machines differ, so like runs' times can differ severalfold. K-points are counted before symmetry."], "measured": [{"quantity": "enthalpy of formation", "value": -0.81, "conditions": "at 298 K, taken here to be of the form with space group P6_3mc", "source": "quoted by Stevanović et al., Physical Review B, 2012"}, {"quantity": "enthalpy of formation", "value": -0.67, "conditions": "a quantity whose measured values have been debated, taken here to be of the form with space group P6_3mc", "source": "quoted by Jackson and Walsh, arXiv:1309.6232, 2013"}, {"quantity": "cohesive energy", "value": 4.67, "conditions": "as an enthalpy, which we made from the first enthalpy of formation above and the elements' measured enthalpies of atomisation at 298 K", "source": "for the elements, McBride et al., NASA Glenn Coefficients for Calculating Thermodynamic Properties of Individual Species, 2002; Cox et al., CODATA Key Values for Thermodynamics, 1989", "remark": "Vibrations, and the free atoms' spin–orbit coupling, usually put such a value below the cohesive energy that is calculated without them, most of all with light or with heavy elements."}], "calculated": {"learned potentials": [{"method": "MACE-MPA-0 (a learned potential that was trained on PBE), at its own relaxed structure and not DFT's", "program": "UPET 0.3.1; MACE 0.3.16; ASE 3.30", "values": {"formation energy": -0.478}, "minus_measured": {"formation energy": 0.332}, "vCPU_hours": 0.1, "longest_run": "The learned potentials MACE-MPA-0, PET-MAD, PET-OMat and PET-OMATPES, relaxation in each (8 atoms): 20 s on 4 vCPUs (Intel Xeon)", "time_is_shared_with": ["PET-MAD", "PET-OMATPES", "PET-OMat"]}, {"method": "PET-MAD (a learned potential that was trained on r²SCAN), at its own relaxed structure and not DFT's", "program": "UPET 0.3.1; MACE 0.3.16; ASE 3.30", "values": {"formation energy": -0.647}, "minus_measured": {"formation energy": 0.163}, "vCPU_hours": 0.1, "longest_run": "The learned potentials MACE-MPA-0, PET-MAD, PET-OMat and PET-OMATPES, relaxation in each (8 atoms): 20 s on 4 vCPUs (Intel Xeon)", "time_is_shared_with": ["PET-OMATPES", "PET-OMat", "MACE-MPA-0"]}, {"method": "PET-OMat (a learned potential that was trained on PBE), at its own relaxed structure and not DFT's", "program": "UPET 0.3.1; MACE 0.3.16; ASE 3.30", "values": {"formation energy": -0.461}, "minus_measured": {"formation energy": 0.349}, "vCPU_hours": 0.1, "longest_run": "The learned potentials MACE-MPA-0, PET-MAD, PET-OMat and PET-OMATPES, relaxation in each (8 atoms): 20 s on 4 vCPUs (Intel Xeon)", "time_is_shared_with": ["PET-MAD", "PET-OMATPES", "MACE-MPA-0"]}, {"method": "PET-OMATPES (a learned potential that was trained on r²SCAN), at its own relaxed structure and not DFT's", "program": "UPET 0.3.1; MACE 0.3.16; ASE 3.30", "values": {"formation energy": -0.634}, "minus_measured": {"formation energy": 0.176}, "vCPU_hours": 0.1, "longest_run": "The learned potentials MACE-MPA-0, PET-MAD, PET-OMat and PET-OMATPES, relaxation in each (8 atoms): 20 s on 4 vCPUs (Intel Xeon)", "time_is_shared_with": ["PET-MAD", "PET-OMat", "MACE-MPA-0"]}], "the local density approximation": [{"method": "LDA", "program": "our DFT code", "notes": ["Its PAW files were made for PBE, and in tests two programs' LDA formation energies typically differed by 0.01 eV per atom, and by 0.02 in oxides."], "values": {"formation energy": -0.77}, "minus_measured": {"formation energy": 0.04}, "vCPU_hours": 0.027, "longest_run": "Our DFT code, LDA relaxation (4 atoms, 320 k-points, 5 steps): 11 s on 4 vCPUs (Intel Xeon)"}], "GGAs": [{"method": "AM05", "program": "VASP 6.6.1", "notes": ["H₂ and N₂ may have been run in smaller boxes in this functional, which moves their energies by about 4 and 3 meV per atom."], "values": {"formation energy": -0.515}, "minus_measured": {"formation energy": 0.295}}, {"method": "BLYP", "program": "our DFT code", "values": {"formation energy": -0.348}, "minus_measured": {"formation energy": 0.462}, "vCPU_hours": 0.024, "longest_run": "Our DFT code, BLYP relaxation (4 atoms, 245 k-points, 8 steps): 13 s on 4 vCPUs (Intel Xeon)"}, {"method": "PBE", "program": "VASP 6.6.1", "values": {"formation energy": -0.439}, "minus_measured": {"formation energy": 0.371}}, {"method": "PBE", "program": "our DFT code", "values": {"formation energy": -0.443}, "minus_measured": {"formation energy": 0.367}, "vCPU_hours": 0.014, "longest_run": "Our DFT code, PBE relaxation (4 atoms, 245 k-points, 8 steps): 5 s on 4 vCPUs (Intel Xeon)"}, {"method": "PBEsol", "program": "our DFT code", "values": {"formation energy": -0.587}, "minus_measured": {"formation energy": 0.223}, "vCPU_hours": 0.033, "longest_run": "Our DFT code, PBEsol relaxation (4 atoms, 245 k-points, 4 steps): 9 s on 4 vCPUs (Intel Xeon)"}, {"method": "PBEsol", "program": "VASP 6.6.1", "values": {"formation energy": -0.587}, "minus_measured": {"formation energy": 0.223}}, {"method": "revPBE", "program": "our DFT code", "values": {"formation energy": -0.317}, "minus_measured": {"formation energy": 0.493}, "vCPU_hours": 0.014, "longest_run": "Our DFT code, revPBE relaxation (4 atoms, 245 k-points, 7 steps): 5 s on 4 vCPUs (Intel Xeon)"}, {"method": "RPBE", "program": "our DFT code", "values": {"formation energy": -0.301}, "minus_measured": {"formation energy": 0.509}, "vCPU_hours": 0.017, "longest_run": "Our DFT code, RPBE relaxation (4 atoms, 245 k-points, 7 steps): 5 s on 4 vCPUs (Intel Xeon)"}], "GGAs with dispersion forces": [{"method": "BEEF-vdW", "program": "VASP 6.6.1", "values": {"formation energy": -0.396}, "minus_measured": {"formation energy": 0.414}}, {"method": "optB86b-vdW", "program": "VASP 6.6.1", "values": {"formation energy": -0.591}, "minus_measured": {"formation energy": 0.219}}, {"method": "optB88-vdW", "program": "VASP 6.6.1", "values": {"formation energy": -0.578}, "minus_measured": {"formation energy": 0.232}}, {"method": "PBE+D3", "program": "our DFT code", "values": {"formation energy": -0.543}, "minus_measured": {"formation energy": 0.267}, "vCPU_hours": 0.019, "longest_run": "Our DFT code, PBE+D3 single point (4 atoms, 1,008 k-points): 4 s on 4 vCPUs (Intel Xeon)"}, {"method": "rev-vdW-DF2", "program": "VASP 6.6.1", "values": {"formation energy": -0.562}, "minus_measured": {"formation energy": 0.248}}, {"method": "revPBE+D3", "program": "our DFT code", "values": {"formation energy": -0.515}, "minus_measured": {"formation energy": 0.295}, "vCPU_hours": 0.016, "longest_run": "Our DFT code, revPBE+D3 relaxation (4 atoms, 245 k-points, 4 steps): 4 s on 4 vCPUs (Intel Xeon)"}, {"method": "rVV10", "program": "VASP 6.6.1", "values": {"formation energy": -0.489}, "minus_measured": {"formation energy": 0.321}}, {"method": "vdW-DF-cx", "program": "VASP 6.6.1", "values": {"formation energy": -0.593}, "minus_measured": {"formation energy": 0.217}}, {"method": "vdW-DF2", "program": "VASP 6.6.1", "values": {"formation energy": -0.352}, "minus_measured": {"formation energy": 0.458}}, {"method": "vdW-DF3-opt2", "program": "VASP 6.6.1", "values": {"formation energy": -0.59}, "minus_measured": {"formation energy": 0.22}}, {"method": "BEEF-vdW, with its ensemble's spread", "program": "VASP 6.6.1", "relaxed_again_from": "r²SCAN", "uncertainty_of_the_calculation": {"formation energy": 0.12}, "values": {"formation energy": -0.396}, "minus_measured": {"formation energy": 0.414}}], "meta-GGAs": [{"method": "LAK", "program": "VASP 6.6.1", "values": {"formation energy": -0.648}, "minus_measured": {"formation energy": 0.162}}, {"method": "MS2", "program": "VASP 6.6.1", "values": {"formation energy": -0.486}, "minus_measured": {"formation energy": 0.324}}, {"method": "OFR2", "program": "VASP 6.6.1", "notes": ["In our tests this functional took one or more elements, which it isn't run on, to energies that seem too low by over 0.1 eV per atom. A compound could do the same."], "values": {"formation energy": -0.606}, "minus_measured": {"formation energy": 0.204}}, {"method": "revTPSS", "program": "VASP 6.6.1", "notes": ["In our tests this functional took one or more elements, which it isn't run on, to energies that seem too low by over 0.1 eV per atom. A compound could do the same."], "values": {"formation energy": -0.477}, "minus_measured": {"formation energy": 0.333}}, {"method": "r²SCAN", "program": "our DFT code", "values": {"formation energy": -0.653, "cohesive energy": 4.47}, "minus_measured": {"formation energy": 0.157, "cohesive energy": -0.2}, "vCPU_hours": 0.066, "longest_run": "Our DFT code, r²SCAN single point (4 atoms, 245 k-points, spin-polarised): 16 s on 4 vCPUs (Intel Xeon)"}, {"method": "r²SCAN", "program": "VASP 6.6.1", "values": {"formation energy": -0.632, "cohesive energy": 4.44}, "minus_measured": {"formation energy": 0.178, "cohesive energy": -0.23}}, {"method": "r²SCAN", "program": "ABINIT 10.8.3", "notes": ["With this program's PAW files, the formation energies of some oxides, nitrides and fluorides lay 0.04 to 0.07 eV per atom from another program's in tests."], "values": {"formation energy": -0.638}, "minus_measured": {"formation energy": 0.172}}, {"method": "r²SCAN+D3", "program": "our DFT code", "values": {"formation energy": -0.702}, "minus_measured": {"formation energy": 0.108}, "vCPU_hours": 0.024, "longest_run": "Our DFT code, r²SCAN+D3 relaxation (4 atoms, 245 k-points, 5 steps): 7 s on 4 vCPUs (Intel Xeon)"}, {"method": "r²SCAN+D4", "program": "our DFT code", "values": {"formation energy": -0.721}, "minus_measured": {"formation energy": 0.089}, "vCPU_hours": 0.033, "longest_run": "Our DFT code, r²SCAN+D4 single point (4 atoms, 1,008 k-points): 9 s on 4 vCPUs (Intel Xeon)"}, {"method": "r²SCAN+rVV10", "program": "our DFT code", "values": {"formation energy": -0.713, "cohesive energy": 4.63}, "minus_measured": {"formation energy": 0.097, "cohesive energy": -0.04}, "vCPU_hours": 0.047, "longest_run": "Our DFT code, r²SCAN+rVV10 single point (4 atoms, 245 k-points, spin-polarised): 19 s on 4 vCPUs (Intel Xeon)"}, {"method": "r²SCAN-L", "program": "VASP 6.6.1", "notes": ["In our tests this functional took one or more elements, which it isn't run on, to energies that seem too low by over 0.1 eV per atom. A compound could do the same."], "values": {"formation energy": -0.569}, "minus_measured": {"formation energy": 0.241}}, {"method": "SCAN", "program": "VASP 6.6.1", "values": {"formation energy": -0.593}, "minus_measured": {"formation energy": 0.217}}], "hybrid functionals": [{"method": "B3LYP", "program": "our DFT code", "values": {"formation energy": -0.495}, "minus_measured": {"formation energy": 0.315}, "vCPU_hours": 0.34, "longest_run": "Our DFT code, B3LYP relaxation (4 atoms, 144 k-points, 5 steps): 58 s on 16 vCPUs (Intel Xeon)"}, {"method": "HSE06", "program": "our DFT code", "values": {"formation energy": -0.559}, "minus_measured": {"formation energy": 0.251}, "vCPU_hours": 0.15, "longest_run": "Our DFT code, r²SCAN single point (4 atoms, 245 k-points, spin-polarised): 16 s on 4 vCPUs (Intel Xeon)"}, {"method": "HSE06", "program": "VASP 6.6.1", "values": {"formation energy": -0.547}, "minus_measured": {"formation energy": 0.263}}, {"method": "HSE06+D3", "program": "our DFT code", "values": {"formation energy": -0.659}, "minus_measured": {"formation energy": 0.151}, "vCPU_hours": 0.22, "longest_run": "Our DFT code, HSE06+D3 relaxation (4 atoms, 144 k-points, 4 steps): 23 s on 16 vCPUs (Intel Xeon)"}, {"method": "HSEsol", "program": "our DFT code", "values": {"formation energy": -0.666}, "minus_measured": {"formation energy": 0.144}, "vCPU_hours": 0.29, "longest_run": "Our DFT code, HSEsol relaxation (4 atoms, 144 k-points, 4 steps): 47 s on 16 vCPUs (Intel Xeon)"}, {"method": "PBE0", "program": "our DFT code", "values": {"formation energy": -0.573}, "minus_measured": {"formation energy": 0.237}, "vCPU_hours": 0.18, "longest_run": "Our DFT code, PBE0 relaxation (4 atoms, 144 k-points, 3 steps): 22 s on 16 vCPUs (Intel Xeon)"}, {"method": "r²SCAN0", "program": "our DFT code", "values": {"formation energy": -0.708}, "minus_measured": {"formation energy": 0.102}, "vCPU_hours": 0.32, "longest_run": "Our DFT code, r²SCAN0 single point (4 atoms, 245 k-points): 35 s on 16 vCPUs (Intel Xeon)"}, {"method": "r²SCANh", "program": "our DFT code", "values": {"formation energy": -0.675}, "minus_measured": {"formation energy": 0.135}, "vCPU_hours": 0.21, "longest_run": "Our DFT code, r²SCANh relaxation (4 atoms, 144 k-points, 4 steps): 28 s on 16 vCPUs (Intel Xeon)"}], "the RPA": [{"method": "RPA", "program": "VASP 6.6.1", "structure_from": "r²SCAN", "uncertainty_of_the_calculation": {"formation energy": 0.03, "cohesive energy": 0.06}, "notes": ["The RPA's orbitals, r²SCAN's and not PBEsol's, were chosen here partly because they matched measured energies and volumes slightly better, in tests that may have included this crystal."], "values": {"formation energy": -0.64, "cohesive energy": 4.38}, "minus_measured": {"formation energy": 0.17, "cohesive energy": -0.29}}], "quantum Monte Carlo and coupled clusters": [{"method": "AFQMC", "program": "Our DFT code; VASP 6.6.1", "structure_from": "r²SCAN", "uncertainty_of_the_calculation": {"cohesive energy": 0.13}, "notes": ["Our DFT code calculated the energy by auxiliary-field quantum Monte Carlo (AFQMC) for the structure that r²SCAN relaxed, in a supercell of 12 atoms at one k-point, with a basis made from PBEsol's orbitals. VASP carried it to the infinite crystal by the random-phase approximation (RPA) on Hartree–Fock orbitals."], "values": {"cohesive energy": 4.61}, "minus_measured": {"cohesive energy": -0.06}}, {"method": "diffusion Monte Carlo", "program": "QMCPACK 4.4.0; Quantum ESPRESSO 7.5", "structure_from": "r²SCAN", "uncertainty_of_the_calculation": {"cohesive energy": 0.07}, "notes": ["In our tests, compounds of Ga, Ge, In, Sn, Pb and Bi, whose pseudopotentials have the outer d shell in the core, were bound from 0.5 eV too strongly to 1.2 too weakly for each such atom, so the cohesive energy of GaN may be off by up to 0.60 eV per atom, beyond its error.", "Spin–orbit coupling, which is left out, lowers the free atoms by about 0.04 eV per atom, by measured or calculated levels, so the cohesive energy of GaN is too high by up to about that much, here and in a functional alike."], "values": {"cohesive energy": 4.7}, "minus_measured": {"cohesive energy": 0.03}}]}}